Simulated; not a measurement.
{"formula": "Ni2MnSn", "space_group": "Fm-3m", "property": "magnetic order and moments", "units": {"net spin moment": "μB per formula unit"}, "notes": ["A real order can be non-collinear, or repeat over a longer distance than any of the few arrangements that are calculated.", "A measured moment includes the orbital part, which a calculation without spin–orbit coupling leaves out.", "The measured volume is a single paper's, mostly at room temperature, and other papers' can differ from it by 1 or 2%.", "A ground state's net spin moment is of the spins alone.", "The starting structure is a measured one from the Crystallography Open Database, with 4 atoms in the primitive cell.", "Each ground state has the lowest of a few collinear magnetic orders, which needn't be the real crystal's.", "A method without structure_from relaxed the crystal itself. Its time sums all of its runs on this crystal, with any search of magnetic orders. A method with structure_from starts from that ground state, whose runs its time leaves out, and so does one with relaxed_again_from, which then relaxes the crystal by its own method. Runs on elements and free atoms, which many crystals share, are mostly left out too. Machines differ, so like runs' times can differ severalfold. K-points are counted before symmetry."], "measured": [{"quantity": "magnetic order of Mn", "value": "ferromagnetic", "conditions": "of the Mn moments, at 3 K, by SQUID magnetometry, on a polycrystal", "source": "Malik et al., arXiv:2201.05283, 2022"}, {"quantity": "net moment", "value": 4.05, "source": "quoted by Kurtulus et al., arXiv:cond-mat/0406588, 2004"}], "calculated": {"the local density approximation": [{"method": "LDA", "program": "our DFT code", "values": {"magnetic order of Mn": "ferromagnetic", "net spin moment": 3.76}, "minus_measured": {"net spin moment": -0.29}, "volume_above_measured_percent": -8.4, "vCPU_hours": 0.098, "longest_run": "Our DFT code, LDA single point (16 atoms, 216 k-points, spin-polarised, light settings): 12 s on 4 vCPUs (AMD EPYC)"}], "GGAs": [{"method": "AM05", "program": "VASP 6.6.1", "values": {"magnetic order of Mn": "ferromagnetic", "net spin moment": 3.99}, "minus_measured": {"net spin moment": -0.06}, "volume_above_measured_percent": -5.1}, {"method": "BLYP", "program": "our DFT code", "values": {"magnetic order of Mn": "ferromagnetic", "net spin moment": 4.09}, "minus_measured": {"net spin moment": 0.04}, "volume_above_measured_percent": 5.2, "vCPU_hours": 0.11, "longest_run": "Our DFT code, BLYP single point (16 atoms, 128 k-points, spin-polarised, light settings): 10 s on 4 vCPUs (AMD EPYC)"}, {"method": "PBE", "program": "VASP 6.6.1", "values": {"magnetic order of Mn": "ferromagnetic", "net spin moment": 4.07}, "minus_measured": {"net spin moment": 0.02}, "volume_above_measured_percent": 0.0}, {"method": "PBE", "program": "our DFT code", "values": {"magnetic order of Mn": "ferromagnetic", "net spin moment": 4.1}, "minus_measured": {"net spin moment": 0.05}, "volume_above_measured_percent": -0.1, "vCPU_hours": 0.12, "longest_run": "Our DFT code, PBE relaxation (8 atoms, 392 k-points, spin-polarised, 5 steps): 11 s on 16 vCPUs (Intel Xeon)"}, {"method": "PBEsol", "program": "our DFT code", "values": {"magnetic order of Mn": "ferromagnetic", "net spin moment": 3.98}, "minus_measured": {"net spin moment": -0.07}, "volume_above_measured_percent": -4.8, "vCPU_hours": 0.1, "longest_run": "Our DFT code, PBEsol single point (16 atoms, 216 k-points, spin-polarised, light settings): 12 s on 4 vCPUs (AMD EPYC)"}, {"method": "PBEsol", "program": "VASP 6.6.1", "values": {"magnetic order of Mn": "ferromagnetic", "net spin moment": 3.98}, "minus_measured": {"net spin moment": -0.07}, "volume_above_measured_percent": -4.7}, {"method": "revPBE", "program": "our DFT code", "values": {"magnetic order of Mn": "ferromagnetic", "net spin moment": 4.18}, "minus_measured": {"net spin moment": 0.13}, "volume_above_measured_percent": 2.2, "vCPU_hours": 0.11, "longest_run": "Our DFT code, revPBE single point (8 atoms, 864 k-points, spin-polarised): 13 s on 4 vCPUs (AMD EPYC)"}, {"method": "RPBE", "program": "our DFT code", "values": {"magnetic order of Mn": "ferromagnetic", "net spin moment": 4.19}, "minus_measured": {"net spin moment": 0.14}, "volume_above_measured_percent": 3.1, "vCPU_hours": 0.1, "longest_run": "Our DFT code, RPBE single point (16 atoms, 128 k-points, spin-polarised, light settings): 10 s on 4 vCPUs (AMD EPYC)"}], "GGAs with dispersion forces": [{"method": "BEEF-vdW", "program": "VASP 6.6.1", "values": {"magnetic order of Mn": "ferromagnetic", "net spin moment": 4.17}, "minus_measured": {"net spin moment": 0.12}, "volume_above_measured_percent": 2.1}, {"method": "optB86b-vdW", "program": "VASP 6.6.1", "values": {"magnetic order of Mn": "ferromagnetic", "net spin moment": 4.02}, "minus_measured": {"net spin moment": -0.03}, "volume_above_measured_percent": -2.6}, {"method": "optB88-vdW", "program": "VASP 6.6.1", "values": {"magnetic order of Mn": "ferromagnetic", "net spin moment": 4.02}, "minus_measured": {"net spin moment": -0.03}, "volume_above_measured_percent": -0.6}, {"method": "PBE+D3", "program": "our DFT code", "values": {"magnetic order of Mn": "ferromagnetic", "net spin moment": 4.03}, "minus_measured": {"net spin moment": -0.02}, "volume_above_measured_percent": -3.4, "vCPU_hours": 0.11, "longest_run": "Our DFT code, PBE+D3 single point (16 atoms, 216 k-points, spin-polarised, light settings): 13 s on 4 vCPUs (AMD EPYC)"}, {"method": "rev-vdW-DF2", "program": "VASP 6.6.1", "values": {"magnetic order of Mn": "ferromagnetic", "net spin moment": 4.02}, "minus_measured": {"net spin moment": -0.03}, "volume_above_measured_percent": -2.2}, {"method": "revPBE+D3", "program": "our DFT code", "caution": "Some of these results are doubtful; see the notes after them.", "values": {"magnetic order of Mn": "ferromagnetic", "net spin moment": 4.04}, "minus_measured": {"net spin moment": -0.01}, "volume_above_measured_percent": -4.3, "vCPU_hours": 0.12, "longest_run": "Our DFT code, revPBE+D3 single point (16 atoms, 216 k-points, spin-polarised, light settings): 14 s on 4 vCPUs (AMD EPYC)", "notes_on_the_results": {"notes": ["D3's coefficients change steeply with this crystal's size, which may have given it a false cell, energy, modulus or magnetic order."]}}, {"method": "rVV10", "program": "VASP 6.6.1", "values": {"magnetic order of Mn": "ferromagnetic", "net spin moment": 4.0}, "minus_measured": {"net spin moment": -0.05}, "volume_above_measured_percent": 1.1}, {"method": "vdW-DF-cx", "program": "VASP 6.6.1", "values": {"magnetic order of Mn": "ferromagnetic", "net spin moment": 4.03}, "minus_measured": {"net spin moment": -0.02}, "volume_above_measured_percent": -3.9}, {"method": "vdW-DF2", "program": "VASP 6.6.1", "values": {"magnetic order of Mn": "ferromagnetic", "net spin moment": 4.08}, "minus_measured": {"net spin moment": 0.03}, "volume_above_measured_percent": 8.2}, {"method": "vdW-DF3-opt2", "program": "VASP 6.6.1", "values": {"magnetic order of Mn": "ferromagnetic", "net spin moment": 4.0}, "minus_measured": {"net spin moment": -0.05}, "volume_above_measured_percent": -2.6}], "meta-GGAs": [{"method": "LAK", "program": "VASP 6.6.1", "values": {"magnetic order of Mn": "ferromagnetic", "net spin moment": 4.9}, "minus_measured": {"net spin moment": 0.85}, "volume_above_measured_percent": 3.8}, {"method": "MS2", "program": "VASP 6.6.1", "qualified_as": {"net spin moment": "in its own antiferromagnetic order"}, "notes": ["In our tests on magnetic metals, MS2's runs in VASP on one structure settled in states up to 0.17 eV per atom apart."], "values": {"magnetic order of Mn": "antiferromagnetic", "net spin moment": 0.0}, "minus_measured": {"net spin moment": -4.05}, "volume_above_measured_percent": -4.4}, {"method": "OFR2", "program": "VASP 6.6.1", "values": {"magnetic order of Mn": "ferromagnetic", "net spin moment": 4.17}, "minus_measured": {"net spin moment": 0.12}, "volume_above_measured_percent": -4.0}, {"method": "r²SCAN", "program": "our DFT code", "notes": ["In our tests r²SCAN made most magnetic metals' net moments too large, a few by over half. A weak moment can be several times too large, and even a large one may not be real."], "values": {"magnetic order of Mn": "ferromagnetic", "net spin moment": 4.43}, "minus_measured": {"net spin moment": 0.38}, "volume_above_measured_percent": -2.0, "vCPU_hours": 0.27, "longest_run": "Our DFT code, r²SCAN relaxation (4 atoms, 16×16×16 k-mesh, spin-polarised, 4 steps): 15 s on 16 vCPUs (Intel Xeon)"}, {"method": "r²SCAN", "program": "VASP 6.6.1", "notes": ["In our tests r²SCAN made most magnetic metals' net moments too large, a few by over half. A weak moment can be several times too large, and even a large one may not be real."], "values": {"magnetic order of Mn": "ferromagnetic", "net spin moment": 4.42}, "minus_measured": {"net spin moment": 0.37}, "volume_above_measured_percent": -1.9}, {"method": "r²SCAN", "program": "ABINIT 10.8.3", "notes": ["In our tests r²SCAN made most magnetic metals' net moments too large, a few by over half. A weak moment can be several times too large, and even a large one may not be real."], "values": {"magnetic order of Mn": "ferromagnetic", "net spin moment": 4.4}, "minus_measured": {"net spin moment": 0.35}, "volume_above_measured_percent": -1.6}, {"method": "r²SCAN+D3", "program": "our DFT code", "notes": ["In our tests, without D3, r²SCAN made most magnetic metals' net moments too large, a few by over half. A weak moment can be several times too large, and even a large one may not be real."], "values": {"magnetic order of Mn": "ferromagnetic", "net spin moment": 4.4}, "minus_measured": {"net spin moment": 0.35}, "volume_above_measured_percent": -3.4, "vCPU_hours": 0.23, "longest_run": "Our DFT code, r²SCAN+D3 single point (16 atoms, 216 k-points, spin-polarised, light settings): 17 s on 4 vCPUs (AMD EPYC)"}, {"method": "r²SCAN+D4", "program": "our DFT code", "notes": ["In our tests, without D4, r²SCAN made most magnetic metals' net moments too large, a few by over half. A weak moment can be several times too large, and even a large one may not be real."], "values": {"magnetic order of Mn": "ferromagnetic", "net spin moment": 4.41}, "minus_measured": {"net spin moment": 0.36}, "volume_above_measured_percent": -2.8, "vCPU_hours": 0.19, "longest_run": "Our DFT code, r²SCAN+D4 single point (16 atoms, 216 k-points, spin-polarised, light settings): 15 s on 4 vCPUs (AMD EPYC)"}, {"method": "r²SCAN+rVV10", "program": "our DFT code", "notes": ["In our tests, without rVV10, r²SCAN made most magnetic metals' net moments too large, a few by over half. A weak moment can be several times too large, and even a large one may not be real."], "values": {"magnetic order of Mn": "ferromagnetic", "net spin moment": 4.41}, "minus_measured": {"net spin moment": 0.36}, "volume_above_measured_percent": -3.2, "vCPU_hours": 0.23, "longest_run": "Our DFT code, r²SCAN+rVV10 single point (16 atoms, 256 k-points, spin-polarised, light settings): 10 s on 16 vCPUs (AMD EPYC)"}], "hybrid functionals": [{"method": "B3LYP", "program": "our DFT code", "qualified_as": {"magnetic order of Mn": "undecided"}, "notes": ["In a magnetic alloy or element, B3LYP has several states of the d orbitals, and one of lower symmetry may lie below this one. In our tests in HSE06 one did in four of eight such metals, by 0.04 to 0.21 eV per atom. Opposed spins can themselves lower the symmetry and reach such a state, so the difference between the two orders may be off by as much."], "values": {"magnetic order of Mn": "ferromagnetic", "net spin moment": 4.33}, "minus_measured": {"net spin moment": 0.28}, "volume_above_measured_percent": 3.5, "vCPU_hours": 24, "longest_run": "Our DFT code, B3LYP relaxation (8 atoms, 256 k-points, spin-polarised, 15 steps): 78 min on 16 vCPUs (AMD EPYC)"}, {"method": "HSE06", "program": "our DFT code", "qualified_as": {"magnetic order of Mn": "undecided"}, "notes": ["In a magnetic alloy or element, HSE06 has several states of the d orbitals, and one of lower symmetry may lie below this one. In our tests in HSE06 one did in four of eight such metals, by 0.04 to 0.21 eV per atom. Opposed spins can themselves lower the symmetry and reach such a state, so the difference between the two orders may be off by as much."], "values": {"magnetic order of Mn": "ferromagnetic", "net spin moment": 4.74}, "minus_measured": {"net spin moment": 0.69}, "volume_above_measured_percent": -0.1, "vCPU_hours": 7.3, "longest_run": "Our DFT code, HSE06 relaxation (8 atoms, 256 k-points, spin-polarised, 6 steps): 13 min on 16 vCPUs (Intel Xeon)"}, {"method": "HSE06+D3", "program": "our DFT code", "qualified_as": {"magnetic order of Mn": "undecided"}, "notes": ["In a magnetic alloy or element, HSE06+D3 has several states of the d orbitals, and one of lower symmetry may lie below this one. In our tests in HSE06 one did in four of eight such metals, by 0.04 to 0.21 eV per atom. Opposed spins can themselves lower the symmetry and reach such a state, so the difference between the two orders may be off by as much."], "values": {"magnetic order of Mn": "ferromagnetic", "net spin moment": 4.64}, "minus_measured": {"net spin moment": 0.59}, "volume_above_measured_percent": -4.3, "vCPU_hours": 6.1, "longest_run": "Our DFT code, HSE06+D3 relaxation (8 atoms, 256 k-points, spin-polarised, 6 steps): 13 min on 16 vCPUs (Intel Xeon)"}, {"method": "HSEsol", "program": "our DFT code", "qualified_as": {"magnetic order of Mn": "undecided"}, "notes": ["In a magnetic alloy or element, HSEsol has several states of the d orbitals, and one of lower symmetry may lie below this one. In our tests in HSE06 one did in four of eight such metals, by 0.04 to 0.21 eV per atom. Opposed spins can themselves lower the symmetry and reach such a state, so the difference between the two orders may be off by as much."], "values": {"magnetic order of Mn": "ferromagnetic", "net spin moment": 4.64}, "minus_measured": {"net spin moment": 0.59}, "volume_above_measured_percent": -3.5, "vCPU_hours": 5.7, "longest_run": "Our DFT code, HSEsol relaxation (8 atoms, 256 k-points, spin-polarised, 6 steps): 9.8 min on 16 vCPUs (AMD EPYC)"}, {"method": "PBE0", "program": "our DFT code", "qualified_as": {"magnetic order of Mn": "undecided"}, "notes": ["In a magnetic alloy or element, PBE0 has several states of the d orbitals, and one of lower symmetry may lie below this one. In our tests in HSE06 one did in four of eight such metals, by 0.04 to 0.21 eV per atom. Opposed spins can themselves lower the symmetry and reach such a state, so the difference between the two orders may be off by as much."], "values": {"magnetic order of Mn": "ferromagnetic", "net spin moment": 4.6}, "minus_measured": {"net spin moment": 0.55}, "volume_above_measured_percent": -0.4, "vCPU_hours": 7.9, "longest_run": "Our DFT code, PBE0 relaxation (8 atoms, 256 k-points, spin-polarised, 6 steps): 11 min on 16 vCPUs (AMD EPYC)"}, {"method": "r²SCAN0", "program": "our DFT code", "qualified_as": {"magnetic order of Mn": "undecided"}, "notes": ["In a magnetic alloy or element, r²SCAN0 has several states of the d orbitals, and one of lower symmetry may lie below this one. In our tests in HSE06 one did in four of eight such metals, by 0.04 to 0.21 eV per atom. Opposed spins can themselves lower the symmetry and reach such a state, so the difference between the two orders may be off by as much."], "values": {"magnetic order of Mn": "ferromagnetic", "net spin moment": 5.0}, "minus_measured": {"net spin moment": 0.95}, "volume_above_measured_percent": -1.5, "vCPU_hours": 15, "longest_run": "Our DFT code, r²SCAN0 relaxation (8 atoms, 256 k-points, spin-polarised, 9 steps): 28 min on 16 vCPUs (AMD EPYC)"}, {"method": "r²SCANh", "program": "our DFT code", "qualified_as": {"magnetic order of Mn": "undecided"}, "notes": ["In a magnetic alloy or element, r²SCANh has several states of the d orbitals, and one of lower symmetry may lie below this one. In our tests in HSE06 one did in four of eight such metals, by 0.04 to 0.21 eV per atom. Opposed spins can themselves lower the symmetry and reach such a state, so the difference between the two orders may be off by as much."], "values": {"magnetic order of Mn": "ferromagnetic", "net spin moment": 4.68}, "minus_measured": {"net spin moment": 0.63}, "volume_above_measured_percent": -1.7, "vCPU_hours": 7.7, "longest_run": "Our DFT code, r²SCANh relaxation (8 atoms, 256 k-points, spin-polarised, 6 steps): 14 min on 16 vCPUs (Intel Xeon)"}]}, "without_a_value": [{"methods": ["PBE+U in our DFT code"], "why": "Our set-up doesn't run it: PBE+U's Hubbard U and elements' energies were fitted to oxides, and don't hold in an alloy."}, {"methods": ["SCAN in VASP"], "why": "Our set-up doesn't run it."}, {"methods": ["revTPSS in VASP"], "why": "Our set-up doesn't run it."}, {"methods": ["r²SCAN-L in VASP"], "why": "Our set-up doesn't run it."}], "notes_on_the_results": {"notes": ["A ground state's magnetic order of Mn is among collinear orders.", "A hybrid's magnetic order of Mn is among a few collinear orders from r²SCAN's search."]}}